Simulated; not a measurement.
{"formula": "CuF2", "space_group": "P2_1/c", "property": "magnetic order and moments", "units": {"spin moment of Cu": "μB"}, "notes": ["A real order can be non-collinear, or repeat over a longer distance than any of the few arrangements that are calculated.", "An ordered moment that is measured by neutrons includes the orbital part, and in an antiferromagnet is lowered by zero-point fluctuations of the spins, while a calculated one is the spin within a sphere.", "An atom's calculated moment is the spin within a sphere whose radius is about 0.4 of its shortest bond. That isn't what is measured: in an ionic crystal it leaves out part of the ion's spin, a tenth in one test. So no difference from a measured moment is worked out.", "A calculated order is given here only by its sort, so an antiferromagnetic one may have another pattern than the measured one.", "The measured volume is a single paper's, mostly at room temperature, and other papers' can differ from it by 1 or 2%.", "A ground state's magnetic order is among collinear orders.", "A ground state's spin moment of Cu is of the spin within an atomic sphere.", "A hybrid's magnetic order is among a few collinear orders from r²SCAN's search.", "The starting structure is a measured one from the Crystallography Open Database, with 6 atoms in the primitive cell.", "The ground states with a U are in r²SCAN+U (U = 3 eV on Cu).", "Each ground state has the lowest of a few collinear magnetic orders, which needn't be the real crystal's.", "A method without structure_from relaxed the crystal itself. Its time sums all of its runs on this crystal, with any search of magnetic orders. A method with structure_from starts from that ground state, whose runs its time leaves out, and so does one with relaxed_again_from, which then relaxes the crystal by its own method. Runs on elements and free atoms, which many crystals share, are mostly left out too. Machines differ, so like runs' times can differ severalfold. K-points are counted before symmetry."], "measured": [{"quantity": "magnetic order", "value": "antiferromagnetic", "conditions": "at 1.9 K, by neutron diffraction, on a powder", "source": "Chatterji and Hansen, arXiv:1106.1349, 2011"}, {"quantity": "ordered moment of Cu", "value": 0.75, "conditions": "at 1.9 K, by neutron diffraction, on a powder", "source": "Chatterji and Hansen, arXiv:1106.1349, 2011"}], "calculated": {"the local density approximation": [{"method": "LDA", "program": "our DFT code", "values": {"magnetic order": "antiferromagnetic", "spin moment of Cu": 0.53}, "volume_above_measured_percent": -6.6, "vCPU_hours": 2.0, "longest_run": "Our DFT code, LDA relaxation (24 atoms, 144 k-points, spin-polarised, 5 steps): 1.7 min on 16 vCPUs (Intel Xeon)"}], "GGAs": [{"method": "AM05", "program": "VASP 6.6.1", "values": {"magnetic order": "antiferromagnetic", "spin moment of Cu": 0.56}, "volume_above_measured_percent": 2.1}, {"method": "BLYP", "program": "our DFT code", "values": {"magnetic order": "antiferromagnetic", "spin moment of Cu": 0.62}, "volume_above_measured_percent": 11.7, "vCPU_hours": 0.47, "longest_run": "Our DFT code, BLYP relaxation (6 atoms, 528 k-points, spin-polarised, 9 steps): 24 s on 16 vCPUs (AMD EPYC)"}, {"method": "PBE", "program": "VASP 6.6.1", "values": {"magnetic order": "antiferromagnetic", "spin moment of Cu": 0.63}, "volume_above_measured_percent": 7.2}, {"method": "PBE", "program": "our DFT code", "values": {"magnetic order": "antiferromagnetic", "spin moment of Cu": 0.62}, "volume_above_measured_percent": 7.4, "vCPU_hours": 0.52, "longest_run": "Our DFT code, PBE relaxation (6 atoms, 528 k-points, spin-polarised, 9 steps): 27 s on 16 vCPUs (Intel Xeon)"}, {"method": "PBEsol", "program": "our DFT code", "values": {"magnetic order": "antiferromagnetic", "spin moment of Cu": 0.59}, "volume_above_measured_percent": -0.3, "vCPU_hours": 2.1, "longest_run": "Our DFT code, PBEsol relaxation (24 atoms, 144 k-points, spin-polarised, 8 steps): 48 s on 16 vCPUs (AMD EPYC)"}, {"method": "PBEsol", "program": "VASP 6.6.1", "values": {"magnetic order": "antiferromagnetic", "spin moment of Cu": 0.6}, "volume_above_measured_percent": -0.2}, {"method": "revPBE", "program": "our DFT code", "values": {"magnetic order": "antiferromagnetic", "spin moment of Cu": 0.63}, "volume_above_measured_percent": 17.5, "vCPU_hours": 0.48, "longest_run": "Our DFT code, revPBE relaxation (6 atoms, 528 k-points, spin-polarised, 9 steps): 18 s on 16 vCPUs (AMD EPYC)"}, {"method": "RPBE", "program": "our DFT code", "values": {"magnetic order": "antiferromagnetic", "spin moment of Cu": 0.63}, "volume_above_measured_percent": 22.6, "vCPU_hours": 0.48, "longest_run": "Our DFT code, RPBE relaxation (6 atoms, 528 k-points, spin-polarised, 11 steps): 20 s on 16 vCPUs (Intel Xeon)"}], "GGAs with dispersion forces": [{"method": "BEEF-vdW", "program": "VASP 6.6.1", "values": {"magnetic order": "antiferromagnetic", "spin moment of Cu": 0.64}, "volume_above_measured_percent": 11.4}, {"method": "optB86b-vdW", "program": "VASP 6.6.1", "values": {"magnetic order": "antiferromagnetic", "spin moment of Cu": 0.61}, "volume_above_measured_percent": 1.7}, {"method": "optB88-vdW", "program": "VASP 6.6.1", "values": {"magnetic order": "antiferromagnetic", "spin moment of Cu": 0.62}, "volume_above_measured_percent": 2.5}, {"method": "PBE+D3", "program": "our DFT code", "values": {"magnetic order": "antiferromagnetic", "spin moment of Cu": 0.62}, "volume_above_measured_percent": 3.4, "vCPU_hours": 0.53, "longest_run": "Our DFT code, PBE+D3 relaxation (6 atoms, 528 k-points, spin-polarised, 9 steps): 27 s on 16 vCPUs (Intel Xeon)"}, {"method": "rev-vdW-DF2", "program": "VASP 6.6.1", "values": {"magnetic order": "antiferromagnetic", "spin moment of Cu": 0.61}, "volume_above_measured_percent": 2.4}, {"method": "revPBE+D3", "program": "our DFT code", "values": {"magnetic order": "antiferromagnetic", "spin moment of Cu": 0.64}, "volume_above_measured_percent": 5.3, "vCPU_hours": 0.41, "longest_run": "Our DFT code, revPBE+D3 single point (12 atoms, 144 k-points, spin-polarised, light settings): 19 s on 4 vCPUs (AMD EPYC)"}, {"method": "rVV10", "program": "VASP 6.6.1", "values": {"magnetic order": "antiferromagnetic", "spin moment of Cu": 0.64}, "volume_above_measured_percent": 3.5}, {"method": "vdW-DF-cx", "program": "VASP 6.6.1", "values": {"magnetic order": "antiferromagnetic", "spin moment of Cu": 0.6}, "volume_above_measured_percent": 1.0}, {"method": "vdW-DF2", "program": "VASP 6.6.1", "values": {"magnetic order": "antiferromagnetic", "spin moment of Cu": 0.64}, "volume_above_measured_percent": 10.0}, {"method": "vdW-DF3-opt2", "program": "VASP 6.6.1", "values": {"magnetic order": "antiferromagnetic", "spin moment of Cu": 0.61}, "volume_above_measured_percent": 1.4}], "meta-GGAs": [{"method": "LAK", "program": "VASP 6.6.1", "values": {"magnetic order": "antiferromagnetic", "spin moment of Cu": 0.78}, "volume_above_measured_percent": 1.4}, {"method": "MS2", "program": "VASP 6.6.1", "values": {"magnetic order": "antiferromagnetic", "spin moment of Cu": 0.76}, "volume_above_measured_percent": 1.0}, {"method": "OFR2", "program": "VASP 6.6.1", "caution": "Some of these results are doubtful; see the notes after them.", "values": {"magnetic order": "antiferromagnetic", "spin moment of Cu": 0.66}, "volume_above_measured_percent": -1.7, "notes_on_the_results": {"notes": ["By our own fit to the orders' energies, the couplings compete. So a non-collinear order, which this search leaves out, may be lower."]}}, {"method": "revTPSS", "program": "VASP 6.6.1", "values": {"magnetic order": "antiferromagnetic", "spin moment of Cu": 0.68}, "volume_above_measured_percent": 1.9}, {"method": "r²SCAN", "program": "our DFT code", "values": {"magnetic order": "antiferromagnetic", "spin moment of Cu": 0.74}, "volume_above_measured_percent": -0.8, "vCPU_hours": 0.62, "longest_run": "Our DFT code, r²SCAN single point with band energies (12 atoms, 294 k-points, bands at 153 k-points, spin-polarised): 26 s on 16 vCPUs (Intel Xeon)"}, {"method": "r²SCAN", "program": "VASP 6.6.1", "values": {"magnetic order": "antiferromagnetic", "spin moment of Cu": 0.74}, "volume_above_measured_percent": -0.8}, {"method": "r²SCAN", "program": "ABINIT 10.8.3", "values": {"magnetic order": "antiferromagnetic", "spin moment of Cu": 0.74}, "volume_above_measured_percent": -0.2}, {"method": "r²SCAN+D3", "program": "our DFT code", "values": {"magnetic order": "antiferromagnetic", "spin moment of Cu": 0.74}, "volume_above_measured_percent": -1.9, "vCPU_hours": 0.45, "longest_run": "Our DFT code, r²SCAN+D3 single point with band energies (12 atoms, 294 k-points, bands at 153 k-points, spin-polarised): 18 s on 16 vCPUs (AMD EPYC)"}, {"method": "r²SCAN+D4", "program": "our DFT code", "values": {"magnetic order": "antiferromagnetic", "spin moment of Cu": 0.74}, "volume_above_measured_percent": -1.7, "vCPU_hours": 0.53, "longest_run": "Our DFT code, r²SCAN+D4 single point (6 atoms, 528 k-points, spin-polarised): 37 s on 4 vCPUs (Intel Xeon)"}, {"method": "r²SCAN+rVV10", "program": "our DFT code", "values": {"magnetic order": "antiferromagnetic", "spin moment of Cu": 0.74}, "volume_above_measured_percent": -2.5, "vCPU_hours": 0.44, "longest_run": "Our DFT code, r²SCAN+rVV10 single point (12 atoms, 294 k-points, spin-polarised): 13 s on 16 vCPUs (Intel Xeon)"}, {"method": "r²SCAN-L", "program": "VASP 6.6.1", "values": {"magnetic order": "antiferromagnetic", "spin moment of Cu": 0.69}, "volume_above_measured_percent": 1.2}, {"method": "SCAN", "program": "VASP 6.6.1", "values": {"magnetic order": "antiferromagnetic", "spin moment of Cu": 0.77}, "volume_above_measured_percent": -1.8}], "functionals with a Hubbard U": [{"method": "r²SCAN+U", "program": "our DFT code", "values": {"magnetic order": "antiferromagnetic", "spin moment of Cu": 0.8}, "volume_above_measured_percent": -1.3, "vCPU_hours": 0.62, "longest_run": "Our DFT code, r²SCAN+U relaxation (6 atoms, 126 k-points, spin-polarised, 10 steps): 24 s on 4 vCPUs (Intel Xeon)"}], "hybrid functionals": [{"method": "B3LYP", "program": "our DFT code", "values": {"magnetic order": "antiferromagnetic", "spin moment of Cu": 0.8}, "volume_above_measured_percent": 5.1, "vCPU_hours": 2.1, "longest_run": "Our DFT code, B3LYP relaxation (12 atoms, 48 k-points, spin-polarised, 9 steps): 95 s on 16 vCPUs (AMD EPYC)"}, {"method": "HSE06", "program": "our DFT code", "values": {"magnetic order": "antiferromagnetic", "spin moment of Cu": 0.82}, "volume_above_measured_percent": 2.3, "vCPU_hours": 1.9, "longest_run": "Our DFT code, HSE06 single point (12 atoms, 48 k-points, spin-polarised): 82 s on 16 vCPUs (AMD EPYC)"}, {"method": "HSE06+D3", "program": "our DFT code", "values": {"magnetic order": "antiferromagnetic", "spin moment of Cu": 0.82}, "volume_above_measured_percent": -0.8, "vCPU_hours": 1.7, "longest_run": "Our DFT code, HSE06+D3 single point (12 atoms, 48 k-points, spin-polarised): 78 s on 16 vCPUs (Intel Xeon)"}, {"method": "HSEsol", "program": "our DFT code", "values": {"magnetic order": "antiferromagnetic", "spin moment of Cu": 0.81}, "volume_above_measured_percent": -2.6, "vCPU_hours": 6.4, "longest_run": "Our DFT code, HSEsol relaxation (12 atoms, 48 k-points, spin-polarised, 8 steps): 14 min on 16 vCPUs (Intel Xeon)"}, {"method": "PBE0", "program": "our DFT code", "values": {"magnetic order": "antiferromagnetic", "spin moment of Cu": 0.82}, "volume_above_measured_percent": 1.9, "vCPU_hours": 2.4, "longest_run": "Our DFT code, PBE0 single point (12 atoms, 48 k-points, spin-polarised): 1.7 min on 16 vCPUs (AMD EPYC)"}, {"method": "r²SCAN0", "program": "our DFT code", "values": {"magnetic order": "antiferromagnetic", "spin moment of Cu": 0.85}, "volume_above_measured_percent": -2.7, "vCPU_hours": 2.2, "longest_run": "Our DFT code, r²SCAN0 single point (12 atoms, 48 k-points, spin-polarised): 93 s on 16 vCPUs (AMD EPYC)"}, {"method": "r²SCANh", "program": "our DFT code", "values": {"magnetic order": "antiferromagnetic", "spin moment of Cu": 0.8}, "volume_above_measured_percent": -1.6, "vCPU_hours": 1.9, "longest_run": "Our DFT code, r²SCANh single point (12 atoms, 48 k-points, spin-polarised): 97 s on 16 vCPUs (Intel Xeon)"}]}}